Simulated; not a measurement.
{"formula": "ZrNi", "space_group": "Cmcm", "property": "cell", "units": {"volume": "Å³ per atom", "a": "Å", "b": "Å", "c": "Å"}, "notes": ["The measured volume is a single paper's, mostly at room temperature, and other papers' can differ from it by 1 or 2%.", "A calculated cell leaves out zero-point and thermal expansion, unless its method names them.", "The starting structure is a measured one from the Crystallography Open Database, with 4 atoms in the primitive cell.", "A method without structure_from relaxed the crystal itself. Its time sums all of its runs on this crystal, with any search of magnetic orders. A method with structure_from starts from that ground state, whose runs its time leaves out, and so does one with relaxed_again_from, which then relaxes the crystal by its own method. Runs on elements and free atoms, which many crystals share, are mostly left out too. Machines differ, so like runs' times can differ severalfold. K-points are counted before symmetry."], "measured": [{"quantity": "volume", "value": 16.65, "conditions": "at an unlisted temperature", "source": "Kirkpatrick et al., Acta Crystallographica 15, 252, 1962; COD 2310219"}, {"quantity": "a", "value": 3.268, "conditions": "at an unlisted temperature", "source": "Kirkpatrick et al., Acta Crystallographica 15, 252, 1962; COD 2310219"}, {"quantity": "b", "value": 9.937, "conditions": "at an unlisted temperature", "source": "Kirkpatrick et al., Acta Crystallographica 15, 252, 1962; COD 2310219"}, {"quantity": "c", "value": 4.101, "conditions": "at an unlisted temperature", "source": "Kirkpatrick et al., Acta Crystallographica 15, 252, 1962; COD 2310219"}], "calculated": {"learned potentials": [{"method": "MACE-MPA-0 (a learned potential that was trained on PBE), at its own relaxed structure and not DFT's", "program": "UPET 0.3.1; MACE 0.3.16; ASE 3.30", "calculation": "a look by learned potentials", "values": {"volume": 16.84}, "minus_measured": {"volume": 0.19}, "vCPU_hours": 0.62, "longest_run": "The learned potentials MACE-MPA-0, PET-MAD, PET-OMat and PET-OMATPES, relaxation in each (68 atoms): 83 s on 4 vCPUs (Intel Xeon)", "time_is_shared_with": ["PET-OMATPES", "PET-OMat"]}, {"method": "PET-OMat (a learned potential that was trained on PBE), at its own relaxed structure and not DFT's", "program": "UPET 0.3.1; MACE 0.3.16; ASE 3.30", "calculation": "a look by learned potentials", "values": {"volume": 16.69}, "minus_measured": {"volume": 0.04}, "vCPU_hours": 0.62, "longest_run": "The learned potentials MACE-MPA-0, PET-MAD, PET-OMat and PET-OMATPES, relaxation in each (68 atoms): 83 s on 4 vCPUs (Intel Xeon)", "time_is_shared_with": ["PET-OMATPES", "MACE-MPA-0"]}, {"method": "PET-OMATPES (a learned potential that was trained on r²SCAN), at its own relaxed structure and not DFT's", "program": "UPET 0.3.1; MACE 0.3.16; ASE 3.30", "calculation": "a look by learned potentials", "values": {"volume": 16.55}, "minus_measured": {"volume": -0.1}, "vCPU_hours": 0.62, "longest_run": "The learned potentials MACE-MPA-0, PET-MAD, PET-OMat and PET-OMATPES, relaxation in each (68 atoms): 83 s on 4 vCPUs (Intel Xeon)", "time_is_shared_with": ["PET-OMat", "MACE-MPA-0"]}], "the local density approximation": [{"method": "LDA", "program": "our DFT code", "values": {"volume": 15.71, "a": 3.236, "b": 9.778, "c": 3.972}, "minus_measured": {"volume": -0.94, "a": -0.032, "b": -0.159, "c": -0.129}, "volume_above_measured_percent": -5.6, "vCPU_hours": 0.43, "longest_run": "Our DFT code, LDA single point (8 atoms, 288 k-points, spin-polarised, light settings): 67 s on 4 vCPUs (Intel Xeon)"}], "GGAs": [{"method": "AM05", "program": "VASP 6.6.1", "values": {"volume": 16.15, "a": 3.252, "b": 9.876, "c": 4.024}, "minus_measured": {"volume": -0.5, "a": -0.016, "b": -0.061, "c": -0.077}, "volume_above_measured_percent": -3.0}, {"method": "BLYP", "program": "our DFT code", "values": {"volume": 17.44, "a": 3.373, "b": 10.102, "c": 4.095}, "minus_measured": {"volume": 0.79, "a": 0.105, "b": 0.165, "c": -0.006}, "volume_above_measured_percent": 4.8, "vCPU_hours": 0.39, "longest_run": "Our DFT code, BLYP relaxation (4 atoms, 3,000 k-points, 7 steps): 31 s on 16 vCPUs (AMD EPYC)"}, {"method": "PBE", "program": "VASP 6.6.1", "values": {"volume": 16.81, "a": 3.301, "b": 10.001, "c": 4.075}, "minus_measured": {"volume": 0.16, "a": 0.033, "b": 0.064, "c": -0.026}, "volume_above_measured_percent": 1.0}, {"method": "PBE", "program": "our DFT code", "values": {"volume": 16.8, "a": 3.301, "b": 9.997, "c": 4.072}, "minus_measured": {"volume": 0.15, "a": 0.033, "b": 0.06, "c": -0.029}, "volume_above_measured_percent": 0.9, "vCPU_hours": 0.4, "longest_run": "Our DFT code, PBE single point (8 atoms, 240 k-points, spin-polarised, light settings): 63 s on 4 vCPUs (Intel Xeon)"}, {"method": "PBEsol", "program": "our DFT code", "values": {"volume": 16.15, "a": 3.256, "b": 9.875, "c": 4.019}, "minus_measured": {"volume": -0.5, "a": -0.012, "b": -0.062, "c": -0.082}, "volume_above_measured_percent": -3.0, "vCPU_hours": 0.28, "longest_run": "Our DFT code, PBEsol single point (8 atoms, 240 k-points, spin-polarised, light settings): 23 s on 4 vCPUs (Intel Xeon)"}, {"method": "PBEsol", "program": "VASP 6.6.1", "values": {"volume": 16.17, "a": 3.26, "b": 9.877, "c": 4.016}, "minus_measured": {"volume": -0.48, "a": -0.008, "b": -0.06, "c": -0.085}, "volume_above_measured_percent": -2.9}, {"method": "revPBE", "program": "our DFT code", "values": {"volume": 17.08, "a": 3.317, "b": 10.053, "c": 4.098}, "minus_measured": {"volume": 0.43, "a": 0.049, "b": 0.116, "c": -0.003}, "volume_above_measured_percent": 2.6, "vCPU_hours": 0.3, "longest_run": "Our DFT code, revPBE single point (8 atoms, 240 k-points, spin-polarised, light settings): 53 s on 4 vCPUs (Intel Xeon)"}, {"method": "RPBE", "program": "our DFT code", "values": {"volume": 17.19, "a": 3.323, "b": 10.074, "c": 4.108}, "minus_measured": {"volume": 0.54, "a": 0.055, "b": 0.137, "c": 0.007}, "volume_above_measured_percent": 3.3, "vCPU_hours": 0.3, "longest_run": "Our DFT code, RPBE single point (8 atoms, 240 k-points, spin-polarised, light settings): 53 s on 4 vCPUs (Intel Xeon)"}], "GGAs with dispersion forces": [{"method": "BEEF-vdW", "program": "VASP 6.6.1", "values": {"volume": 16.96, "a": 3.303, "b": 10.016, "c": 4.102}, "minus_measured": {"volume": 0.31, "a": 0.035, "b": 0.079, "c": 0.001}, "volume_above_measured_percent": 1.9}, {"method": "optB86b-vdW", "program": "VASP 6.6.1", "values": {"volume": 16.44, "a": 3.283, "b": 9.921, "c": 4.037}, "minus_measured": {"volume": -0.21, "a": 0.015, "b": -0.016, "c": -0.064}, "volume_above_measured_percent": -1.3}, {"method": "optB88-vdW", "program": "VASP 6.6.1", "values": {"volume": 16.68, "a": 3.307, "b": 9.964, "c": 4.048}, "minus_measured": {"volume": 0.03, "a": 0.039, "b": 0.027, "c": -0.053}, "volume_above_measured_percent": 0.2}, {"method": "PBE+D3", "program": "our DFT code", "values": {"volume": 16.22, "a": 3.251, "b": 9.88, "c": 4.041}, "minus_measured": {"volume": -0.43, "a": -0.017, "b": -0.057, "c": -0.06}, "volume_above_measured_percent": -2.5, "vCPU_hours": 0.34, "longest_run": "Our DFT code, PBE+D3 relaxation (4 atoms, 3,300 k-points, 7 steps): 34 s on 16 vCPUs (AMD EPYC)"}, {"method": "rev-vdW-DF2", "program": "VASP 6.6.1", "values": {"volume": 16.49, "a": 3.29, "b": 9.928, "c": 4.039}, "minus_measured": {"volume": -0.16, "a": 0.022, "b": -0.009, "c": -0.062}, "volume_above_measured_percent": -1.0}, {"method": "revPBE+D3", "program": "our DFT code", "values": {"volume": 15.99, "a": 3.222, "b": 9.837, "c": 4.037}, "minus_measured": {"volume": -0.66, "a": -0.046, "b": -0.1, "c": -0.064}, "volume_above_measured_percent": -3.9, "vCPU_hours": 0.38, "longest_run": "Our DFT code, revPBE+D3 single point (8 atoms, 240 k-points, spin-polarised, light settings): 50 s on 4 vCPUs (Intel Xeon)"}, {"method": "rVV10", "program": "VASP 6.6.1", "values": {"volume": 17.07, "a": 3.318, "b": 10.029, "c": 4.103}, "minus_measured": {"volume": 0.42, "a": 0.05, "b": 0.092, "c": 0.002}, "volume_above_measured_percent": 2.5}, {"method": "vdW-DF-cx", "program": "VASP 6.6.1", "values": {"volume": 16.24, "a": 3.267, "b": 9.887, "c": 4.023}, "minus_measured": {"volume": -0.41, "a": -0.001, "b": -0.05, "c": -0.078}, "volume_above_measured_percent": -2.4}, {"method": "vdW-DF2", "program": "VASP 6.6.1", "values": {"volume": 17.85, "a": 3.389, "b": 10.16, "c": 4.146}, "minus_measured": {"volume": 1.2, "a": 0.121, "b": 0.223, "c": 0.045}, "volume_above_measured_percent": 7.2}, {"method": "vdW-DF3-opt2", "program": "VASP 6.6.1", "values": {"volume": 16.43, "a": 3.286, "b": 9.919, "c": 4.032}, "minus_measured": {"volume": -0.22, "a": 0.018, "b": -0.018, "c": -0.069}, "volume_above_measured_percent": -1.3}], "meta-GGAs": [{"method": "LAK", "program": "VASP 6.6.1", "values": {"volume": 17.35, "a": 3.298, "b": 10.214, "c": 4.121}, "minus_measured": {"volume": 0.7, "a": 0.03, "b": 0.277, "c": 0.02}, "volume_above_measured_percent": 4.3}, {"method": "MS2", "program": "VASP 6.6.1", "values": {"volume": 16.36, "a": 3.272, "b": 9.944, "c": 4.022}, "minus_measured": {"volume": -0.29, "a": 0.004, "b": 0.007, "c": -0.079}, "volume_above_measured_percent": -1.7}, {"method": "revTPSS", "program": "VASP 6.6.1", "values": {"volume": 16.26, "a": 3.263, "b": 9.9, "c": 4.027}, "minus_measured": {"volume": -0.39, "a": -0.005, "b": -0.037, "c": -0.074}, "volume_above_measured_percent": -2.3}, {"method": "r²SCAN", "program": "our DFT code", "values": {"volume": 16.54, "a": 3.266, "b": 10.022, "c": 4.044}, "minus_measured": {"volume": -0.11, "a": -0.002, "b": 0.085, "c": -0.057}, "volume_above_measured_percent": -0.6, "vCPU_hours": 0.6, "longest_run": "Our DFT code, r²SCAN single point (4 atoms, 480 k-points, spin-polarised, light settings): 71 s on 4 vCPUs (Intel Xeon)"}, {"method": "r²SCAN", "program": "VASP 6.6.1", "values": {"volume": 16.54, "a": 3.266, "b": 10.024, "c": 4.042}, "minus_measured": {"volume": -0.11, "a": -0.002, "b": 0.087, "c": -0.059}, "volume_above_measured_percent": -0.6}, {"method": "r²SCAN", "program": "ABINIT 10.8.3", "values": {"volume": 16.56, "a": 3.268, "b": 10.025, "c": 4.044}, "minus_measured": {"volume": -0.09, "a": 0.0, "b": 0.088, "c": -0.057}, "volume_above_measured_percent": -0.5}, {"method": "r²SCAN+D3", "program": "our DFT code", "values": {"volume": 16.28, "a": 3.245, "b": 9.965, "c": 4.029}, "minus_measured": {"volume": -0.37, "a": -0.023, "b": 0.028, "c": -0.072}, "volume_above_measured_percent": -2.2, "vCPU_hours": 0.62, "longest_run": "Our DFT code, r²SCAN+D3 relaxation (4 atoms, 576 k-points, 7 steps): 74 s on 4 vCPUs (Intel Xeon)"}, {"method": "r²SCAN+D4", "program": "our DFT code", "values": {"volume": 16.45, "a": 3.258, "b": 10.002, "c": 4.039}, "minus_measured": {"volume": -0.2, "a": -0.01, "b": 0.065, "c": -0.062}, "volume_above_measured_percent": -1.2, "vCPU_hours": 0.58, "longest_run": "Our DFT code, r²SCAN+D4 single point (8 atoms, 240 k-points, spin-polarised, light settings): 48 s on 4 vCPUs (AMD EPYC)"}, {"method": "r²SCAN+rVV10", "program": "our DFT code", "values": {"volume": 16.39, "a": 3.253, "b": 9.988, "c": 4.034}, "minus_measured": {"volume": -0.26, "a": -0.015, "b": 0.051, "c": -0.067}, "volume_above_measured_percent": -1.6, "vCPU_hours": 0.65, "longest_run": "Our DFT code, r²SCAN+rVV10 relaxation (4 atoms, 3,300 k-points, 9 steps): 41 s on 16 vCPUs (AMD EPYC)"}, {"method": "r²SCAN-L", "program": "VASP 6.6.1", "caution": "Some of these results are doubtful; see the notes after them.", "values": {"volume": 16.74, "a": 3.297, "b": 10.007, "c": 4.058}, "minus_measured": {"volume": 0.09, "a": 0.029, "b": 0.07, "c": -0.043}, "volume_above_measured_percent": 0.6, "notes_on_the_results": {"notes": ["No lower state came from starting with parallel or opposed spins. But a rougher run with a net moment of 1 μB held in the primitive cell lay 11.2 meV per atom lower, so a state with moments probably lies lower."]}}], "hybrid functionals": [{"method": "B3LYP", "program": "our DFT code", "values": {"volume": 16.97, "a": 3.279, "b": 10.143, "c": 4.081}, "minus_measured": {"volume": 0.32, "a": 0.011, "b": 0.206, "c": -0.02}, "volume_above_measured_percent": 1.9, "vCPU_hours": 4.8, "longest_run": "Our DFT code, B3LYP relaxation (4 atoms, 384 k-points, 7 steps): 6.7 min on 16 vCPUs (AMD EPYC)"}, {"method": "HSE06", "program": "our DFT code", "values": {"volume": 16.44, "a": 3.226, "b": 10.051, "c": 4.056}, "minus_measured": {"volume": -0.21, "a": -0.042, "b": 0.114, "c": -0.045}, "volume_above_measured_percent": -1.3, "vCPU_hours": 3.3, "longest_run": "Our DFT code, HSE06 single point (4 atoms, 384 k-points, spin-polarised): 3.3 min on 16 vCPUs (AMD EPYC)"}, {"method": "HSE06+D3", "program": "our DFT code", "values": {"volume": 15.68, "a": 3.166, "b": 9.869, "c": 4.013}, "minus_measured": {"volume": -0.97, "a": -0.102, "b": -0.068, "c": -0.088}, "volume_above_measured_percent": -5.8, "vCPU_hours": 5.5, "longest_run": "Our DFT code, HSE06+D3 relaxation (4 atoms, 384 k-points, 6 steps): 12 min on 16 vCPUs (Intel Xeon)"}, {"method": "HSEsol", "program": "our DFT code", "values": {"volume": 16.02, "a": 3.198, "b": 9.975, "c": 4.018}, "minus_measured": {"volume": -0.63, "a": -0.07, "b": 0.038, "c": -0.083}, "volume_above_measured_percent": -3.8, "vCPU_hours": 4.3, "longest_run": "Our DFT code, HSEsol relaxation (4 atoms, 384 k-points, 6 steps): 8.5 min on 16 vCPUs (Intel Xeon)"}, {"method": "PBE0", "program": "our DFT code", "values": {"volume": 16.43, "a": 3.226, "b": 10.053, "c": 4.054}, "minus_measured": {"volume": -0.22, "a": -0.042, "b": 0.116, "c": -0.047}, "volume_above_measured_percent": -1.3, "vCPU_hours": 3.6, "longest_run": "Our DFT code, PBE0 single point (4 atoms, 384 k-points, spin-polarised): 4.3 min on 16 vCPUs (Intel Xeon)"}, {"method": "r²SCAN0", "program": "our DFT code", "values": {"volume": 16.32, "a": 3.197, "b": 10.074, "c": 4.053}, "minus_measured": {"volume": -0.33, "a": -0.071, "b": 0.137, "c": -0.048}, "volume_above_measured_percent": -2.0, "vCPU_hours": 4.3, "longest_run": "Our DFT code, r²SCAN0 relaxation (4 atoms, 384 k-points, 6 steps): 6.6 min on 16 vCPUs (Intel Xeon)"}, {"method": "r²SCANh", "program": "our DFT code", "values": {"volume": 16.44, "a": 3.233, "b": 10.047, "c": 4.049}, "minus_measured": {"volume": -0.21, "a": -0.035, "b": 0.11, "c": -0.052}, "volume_above_measured_percent": -1.3, "vCPU_hours": 4.3, "longest_run": "Our DFT code, r²SCANh relaxation (4 atoms, 384 k-points, 5 steps): 6.2 min on 16 vCPUs (Intel Xeon)"}]}, "without_a_value": [{"methods": ["PBE+U in our DFT code"], "why": "Our set-up doesn't run it: PBE+U's Hubbard U and elements' energies were fitted to oxides, and don't hold in an alloy."}, {"methods": ["SCAN in VASP"], "why": "Our set-up doesn't run it."}, {"methods": ["OFR2 in VASP"], "why": "It gave no result. The electrons did not reach self-consistency."}]}